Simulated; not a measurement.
{"formula": "FeSb2O4", "space_group": "P4_2/mbc", "property": "magnetic order and moments", "units": {"spin moment of Fe": "μB"}, "notes": ["A real order can be non-collinear, or repeat over a longer distance than any of the few arrangements that are calculated.", "An ordered moment that is measured by neutrons includes the orbital part, and in an antiferromagnet is lowered by zero-point fluctuations of the spins, while a calculated one is the spin within a sphere.", "An atom's calculated moment is the spin within a sphere whose radius is about 0.4 of its shortest bond. That isn't what is measured: in an ionic crystal it leaves out part of the ion's spin, a tenth in one test. So no difference from a measured moment is worked out.", "A calculated order is given here only by its sort, so an antiferromagnetic one may have another pattern than the measured one.", "The measured volume is a single paper's, mostly at room temperature, and other papers' can differ from it by 1 or 2%.", "A ground state's magnetic order is among collinear orders.", "A ground state's spin moment of Fe is of the spin within an atomic sphere.", "A hybrid's magnetic order is among a few collinear orders from r²SCAN's search.", "The starting structure is a measured one from the Crystallography Open Database, with 28 atoms in the primitive cell.", "The ground states with a U are in r²SCAN+U (U = 2.5 eV on Fe) and PBE+U (U = 3.5 eV on Fe).", "Each ground state has the lowest of a few collinear magnetic orders, which needn't be the real crystal's.", "A method without structure_from relaxed the crystal itself. Its time sums all of its runs on this crystal, with any search of magnetic orders. A method with structure_from starts from that ground state, whose runs its time leaves out, and so does one with relaxed_again_from, which then relaxes the crystal by its own method. Runs on elements and free atoms, which many crystals share, are mostly left out too. Machines differ, so like runs' times can differ severalfold. K-points are counted before symmetry."], "notes_on_several_methods": [{"methods": ["LDA", "AM05", "BLYP", "PBEsol", "optB86b-vdW", "rev-vdW-DF2", "rVV10", "vdW-DF-cx", "vdW-DF2", "vdW-DF3-opt2", "revTPSS", "r²SCAN+rVV10"], "note": "The ground state's runs didn't search the filling of the open d or f shell, so a state of lower energy, perhaps with a gap, may have been missed."}], "caution": "Some of these results are doubtful; see the notes after them.", "measured": [{"quantity": "magnetic order", "value": "antiferromagnetic", "conditions": "in a mainly A-type pattern, by neutron diffraction, on a powder, at low temperature", "source": "Whitaker et al., Journal of Materials Chemistry, 2011"}, {"quantity": "ordered moment of Fe", "value": 3.8, "conditions": "roughly, at 4.2 K, by neutron diffraction, on a powder", "source": "Gonzalo et al., Physical Review, 1966"}], "calculated": {"the local density approximation": [{"method": "LDA", "program": "our DFT code", "qualified_as": {"magnetic order": "undecided"}, "values": {"magnetic order": "ferromagnetic", "spin moment of Fe": 0.56}, "volume_above_measured_percent": -18.5, "vCPU_hours": 4.2, "longest_run": "Our DFT code, LDA relaxation (28 atoms, 175 k-points, spin-polarised, 8 steps): 3.3 min on 16 vCPUs (AMD EPYC)"}], "GGAs": [{"method": "AM05", "program": "VASP 6.6.1", "values": {"magnetic order": "antiferromagnetic", "spin moment of Fe": 3.29}, "volume_above_measured_percent": -2.3}, {"method": "BLYP", "program": "our DFT code", "values": {"magnetic order": "antiferromagnetic", "spin moment of Fe": 3.37}, "volume_above_measured_percent": 10.7, "vCPU_hours": 2.7, "longest_run": "Our DFT code, BLYP relaxation (56 atoms, 36 k-points, spin-polarised, 8 steps): 1.8 min on 16 vCPUs (AMD EPYC)"}, {"method": "PBE", "program": "our DFT code", "values": {"magnetic order": "antiferromagnetic", "spin moment of Fe": 3.33}, "volume_above_measured_percent": 3.3, "vCPU_hours": 5.4, "longest_run": "Our DFT code, PBE relaxation (56 atoms, 54 k-points, spin-polarised, 9 steps): 2.7 min on 16 vCPUs (AMD EPYC)"}, {"method": "PBEsol", "program": "our DFT code", "values": {"magnetic order": "antiferromagnetic", "spin moment of Fe": 3.3}, "volume_above_measured_percent": -4.7, "vCPU_hours": 7.1, "longest_run": "Our DFT code, PBEsol relaxation (56 atoms, 54 k-points, spin-polarised, 10 steps): 3.8 min on 16 vCPUs (Intel Xeon)"}, {"method": "revPBE", "program": "our DFT code", "values": {"magnetic order": "antiferromagnetic", "spin moment of Fe": 3.37}, "volume_above_measured_percent": 7.9, "vCPU_hours": 5.1, "longest_run": "Our DFT code, revPBE single point with band energies (28 atoms, 90 k-points, bands at 123 k-points, spin-polarised): 3.1 min on 16 vCPUs (AMD EPYC)"}, {"method": "RPBE", "program": "our DFT code", "values": {"magnetic order": "antiferromagnetic", "spin moment of Fe": 3.38}, "volume_above_measured_percent": 9.7, "vCPU_hours": 5.7, "longest_run": "Our DFT code, RPBE single point (56 atoms, 100 k-points, spin-polarised): 2.2 min on 16 vCPUs (Intel Xeon)"}], "GGAs with dispersion forces": [{"method": "BEEF-vdW", "program": "VASP 6.6.1", "values": {"magnetic order": "antiferromagnetic", "spin moment of Fe": 3.39}, "volume_above_measured_percent": 5.8}, {"method": "optB86b-vdW", "program": "VASP 6.6.1", "values": {"magnetic order": "antiferromagnetic", "spin moment of Fe": 3.32}, "volume_above_measured_percent": -2.0}, {"method": "optB88-vdW", "program": "VASP 6.6.1", "values": {"magnetic order": "antiferromagnetic", "spin moment of Fe": 3.32}, "volume_above_measured_percent": 0.1}, {"method": "PBE+D3", "program": "our DFT code", "caution": "Some of these results are doubtful; see the notes after them.", "values": {"magnetic order": "antiferromagnetic", "spin moment of Fe": 3.36}, "volume_above_measured_percent": 2.0, "vCPU_hours": 4.9, "longest_run": "Our DFT code, PBE+D3 relaxation (56 atoms, 54 k-points, spin-polarised, 9 steps): 3.0 min on 16 vCPUs (Intel Xeon)"}, {"method": "rev-vdW-DF2", "program": "VASP 6.6.1", "values": {"magnetic order": "antiferromagnetic", "spin moment of Fe": 3.31}, "volume_above_measured_percent": -1.2}, {"method": "revPBE+D3", "program": "our DFT code", "caution": "Some of these results are doubtful; see the notes after them.", "values": {"magnetic order": "antiferromagnetic", "spin moment of Fe": 3.37}, "volume_above_measured_percent": 1.2, "vCPU_hours": 6.2, "longest_run": "Our DFT code, revPBE+D3 relaxation (56 atoms, 75 k-points, spin-polarised, 9 steps): 4.3 min on 16 vCPUs (Intel Xeon)"}, {"method": "rVV10", "program": "VASP 6.6.1", "values": {"magnetic order": "antiferromagnetic", "spin moment of Fe": 3.38}, "volume_above_measured_percent": 1.7}, {"method": "vdW-DF-cx", "program": "VASP 6.6.1", "values": {"magnetic order": "antiferromagnetic", "spin moment of Fe": 3.4}, "volume_above_measured_percent": -4.7}, {"method": "vdW-DF2", "program": "VASP 6.6.1", "values": {"magnetic order": "antiferromagnetic", "spin moment of Fe": 3.37}, "volume_above_measured_percent": 11.0}, {"method": "vdW-DF3-opt2", "program": "VASP 6.6.1", "values": {"magnetic order": "antiferromagnetic", "spin moment of Fe": 3.38}, "volume_above_measured_percent": -2.5}], "meta-GGAs": [{"method": "LAK", "program": "VASP 6.6.1", "values": {"magnetic order": "antiferromagnetic", "spin moment of Fe": 3.46}, "volume_above_measured_percent": 5.8}, {"method": "MS2", "program": "VASP 6.6.1", "values": {"magnetic order": "none", "spin moment of Fe": 0.0}, "volume_above_measured_percent": -11.1}, {"method": "revTPSS", "program": "VASP 6.6.1", "caution": "Some of these results are doubtful; see the notes after them.", "values": {"magnetic order": "antiferromagnetic", "spin moment of Fe": 3.5}, "volume_above_measured_percent": -5.6, "notes_on_the_results": {"notes": ["The order that is lowest in the list has no final run to set against this one, so the pattern of the opposed spins is in doubt."]}}, {"method": "r²SCAN", "program": "our DFT code", "values": {"magnetic order": "antiferromagnetic", "spin moment of Fe": 3.41}, "volume_above_measured_percent": 1.0, "vCPU_hours": 39, "longest_run": "Our DFT code, r²SCAN single point (28 atoms, 192 k-points, spin-polarised): 31 min on 16 vCPUs (Intel Xeon)"}, {"method": "r²SCAN+D3", "program": "our DFT code", "qualified_as": {"magnetic order": "undecided"}, "caution": "Some of these results are doubtful; see the notes after them.", "values": {"magnetic order": "antiferromagnetic", "spin moment of Fe": 3.41}, "volume_above_measured_percent": -0.9, "vCPU_hours": 34, "longest_run": "Our DFT code, r²SCAN+D3 relaxation (28 atoms, 250 k-points, spin-polarised, 8 steps): 21 min on 32 vCPUs (Intel Xeon)"}, {"method": "r²SCAN+D4", "program": "our DFT code", "qualified_as": {"magnetic order": "undecided"}, "values": {"magnetic order": "antiferromagnetic", "spin moment of Fe": 3.41}, "volume_above_measured_percent": -0.7, "vCPU_hours": 22, "longest_run": "Our DFT code, r²SCAN+D4 relaxation (28 atoms, 250 k-points, spin-polarised, 8 steps): 20 min on 32 vCPUs (AMD EPYC)"}, {"method": "r²SCAN+rVV10", "program": "our DFT code", "values": {"magnetic order": "antiferromagnetic", "spin moment of Fe": 3.41}, "volume_above_measured_percent": -1.4, "vCPU_hours": 20, "longest_run": "Our DFT code, r²SCAN+rVV10 single point (56 atoms, 24 k-points, spin-polarised, light settings): 29 min on 16 vCPUs (Intel Xeon)"}], "functionals with a Hubbard U": [{"method": "PBE+U", "program": "our DFT code", "values": {"magnetic order": "antiferromagnetic", "spin moment of Fe": 3.44}, "volume_above_measured_percent": 7.6, "vCPU_hours": 1.6, "longest_run": "Our DFT code, PBE+U search for the lowest filling of the orbitals (28 atoms, 8 k-points, spin-polarised, light settings): 87 s on 4 vCPUs (AMD EPYC)"}, {"method": "r²SCAN+U", "program": "our DFT code", "values": {"magnetic order": "antiferromagnetic", "spin moment of Fe": 3.47}, "volume_above_measured_percent": 2.5, "vCPU_hours": 2.5, "longest_run": "Our DFT code, r²SCAN+U search for the lowest filling of the orbitals (28 atoms, 8 k-points, spin-polarised, light settings): 15 min on 4 vCPUs (AMD EPYC)"}], "hybrid functionals": [{"method": "B3LYP", "program": "our DFT code", "values": {"magnetic order": "antiferromagnetic", "spin moment of Fe": 3.45}, "volume_above_measured_percent": 8.4, "vCPU_hours": 50, "longest_run": "Our DFT code, r²SCAN single point (28 atoms, 192 k-points, spin-polarised): 31 min on 16 vCPUs (Intel Xeon)"}, {"method": "HSE06", "program": "our DFT code", "values": {"magnetic order": "antiferromagnetic", "spin moment of Fe": 3.47}, "volume_above_measured_percent": 3.0, "vCPU_hours": 51, "longest_run": "Our DFT code, r²SCAN single point (28 atoms, 192 k-points, spin-polarised): 31 min on 16 vCPUs (Intel Xeon)"}, {"method": "HSE06+D3", "program": "our DFT code", "caution": "Some of these results are doubtful; see the notes after them.", "values": {"magnetic order": "antiferromagnetic", "spin moment of Fe": 3.46}, "volume_above_measured_percent": -1.8, "vCPU_hours": 56, "longest_run": "Our DFT code, r²SCAN+rVV10 single point (56 atoms, 24 k-points, spin-polarised, light settings): 29 min on 16 vCPUs (Intel Xeon)"}, {"method": "HSEsol", "program": "our DFT code", "values": {"magnetic order": "antiferromagnetic", "spin moment of Fe": 3.44}, "volume_above_measured_percent": -1.6, "vCPU_hours": 66, "longest_run": "Our DFT code, r²SCAN single point (28 atoms, 192 k-points, spin-polarised): 31 min on 16 vCPUs (Intel Xeon)"}, {"method": "PBE0", "program": "our DFT code", "values": {"magnetic order": "antiferromagnetic", "spin moment of Fe": 3.47}, "volume_above_measured_percent": 2.8, "vCPU_hours": 56, "longest_run": "Our DFT code, r²SCAN single point (28 atoms, 192 k-points, spin-polarised): 31 min on 16 vCPUs (Intel Xeon)"}, {"method": "r²SCAN0", "program": "our DFT code", "values": {"magnetic order": "antiferromagnetic", "spin moment of Fe": 3.5}, "volume_above_measured_percent": 0.4, "vCPU_hours": 49, "longest_run": "Our DFT code, r²SCAN single point (28 atoms, 192 k-points, spin-polarised): 31 min on 16 vCPUs (Intel Xeon)"}, {"method": "r²SCANh", "program": "our DFT code", "values": {"magnetic order": "antiferromagnetic", "spin moment of Fe": 3.45}, "volume_above_measured_percent": 0.9, "vCPU_hours": 52, "longest_run": "Our DFT code, r²SCAN single point (28 atoms, 192 k-points, spin-polarised): 31 min on 16 vCPUs (Intel Xeon)"}]}, "without_a_value": [{"methods": ["SCAN in VASP"], "why": "Our set-up doesn't run it."}, {"methods": ["r²SCAN-L in VASP"], "why": "Our set-up doesn't run it."}, {"methods": ["OFR2 in VASP"], "why": "Our set-up doesn't run it."}], "notes_on_the_results": {"notes_on_several_methods": [{"methods": ["AM05", "PBE", "PBEsol", "revPBE", "RPBE", "BEEF-vdW", "optB86b-vdW", "optB88-vdW", "PBE+D3", "rev-vdW-DF2", "revPBE+D3"], "note": "Its relaxed structure has space group Pbam."}, {"methods": ["PBE+D3", "revPBE+D3", "r²SCAN+D3", "HSE06+D3"], "note": "D3's coefficients change steeply with this crystal's size, which may have given it a false cell, energy, modulus or magnetic order."}]}}